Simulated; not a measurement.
{"formula": "TlBr", "space_group": "Pm-3m", "property": "cell", "units": {"volume": "Å³ per atom", "a": "Å"}, "notes": ["The measured volume is a single paper's, mostly at room temperature, and other papers' can differ from it by 1 or 2%.", "A calculated cell leaves out zero-point and thermal expansion, unless its method names them.", "The starting structure is a measured one from the Crystallography Open Database, with 2 atoms in the primitive cell.", "A method without structure_from relaxed the crystal itself. Its time sums all of its runs on this crystal, with any search of magnetic orders. A method with structure_from starts from that ground state, whose runs its time leaves out, and so does one with relaxed_again_from, which then relaxes the crystal by its own method. Runs on elements and free atoms, which many crystals share, are mostly left out too. Machines differ, so like runs' times can differ severalfold. K-points are counted before symmetry."], "measured": [{"quantity": "volume", "value": 31.52, "conditions": "at an unlisted temperature", "source": "Wyckoff, Crystal Structures, volume 1, 1963; COD 9008825"}, {"quantity": "a", "value": 3.98, "conditions": "at an unlisted temperature", "source": "Wyckoff, Crystal Structures, volume 1, 1963; COD 9008825"}], "calculated": {"learned potentials": [{"method": "MACE-MPA-0 (a learned potential that was trained on PBE), at its own relaxed structure and not DFT's", "program": "UPET 0.3.1; MACE 0.3.16; ASE 3.30", "calculation": "a look by learned potentials", "values": {"volume": 34.0}, "minus_measured": {"volume": 2.48}, "vCPU_hours": 0.22, "longest_run": "The learned potentials MACE-MPA-0, PET-MAD, PET-OMat and PET-OMATPES, relaxation in each (11 atoms): 33 s on 4 vCPUs (AMD EPYC)", "time_is_shared_with": ["PET-MAD", "PET-OMATPES", "PET-OMat"]}, {"method": "PET-MAD (a learned potential that was trained on r²SCAN), at its own relaxed structure and not DFT's", "program": "UPET 0.3.1; MACE 0.3.16; ASE 3.30", "calculation": "a look by learned potentials", "values": {"volume": 32.2}, "minus_measured": {"volume": 0.68}, "vCPU_hours": 0.22, "longest_run": "The learned potentials MACE-MPA-0, PET-MAD, PET-OMat and PET-OMATPES, relaxation in each (11 atoms): 33 s on 4 vCPUs (AMD EPYC)", "time_is_shared_with": ["PET-OMATPES", "PET-OMat", "MACE-MPA-0"]}, {"method": "PET-OMat (a learned potential that was trained on PBE), at its own relaxed structure and not DFT's", "program": "UPET 0.3.1; MACE 0.3.16; ASE 3.30", "calculation": "a look by learned potentials", "values": {"volume": 33.24}, "minus_measured": {"volume": 1.72}, "vCPU_hours": 0.22, "longest_run": "The learned potentials MACE-MPA-0, PET-MAD, PET-OMat and PET-OMATPES, relaxation in each (11 atoms): 33 s on 4 vCPUs (AMD EPYC)", "time_is_shared_with": ["PET-MAD", "PET-OMATPES", "MACE-MPA-0"]}, {"method": "PET-OMATPES (a learned potential that was trained on r²SCAN), at its own relaxed structure and not DFT's", "program": "UPET 0.3.1; MACE 0.3.16; ASE 3.30", "calculation": "a look by learned potentials", "values": {"volume": 31.94}, "minus_measured": {"volume": 0.42}, "vCPU_hours": 0.22, "longest_run": "The learned potentials MACE-MPA-0, PET-MAD, PET-OMat and PET-OMATPES, relaxation in each (11 atoms): 33 s on 4 vCPUs (AMD EPYC)", "time_is_shared_with": ["PET-MAD", "PET-OMat", "MACE-MPA-0"]}], "the local density approximation": [{"method": "LDA", "program": "our DFT code", "values": {"volume": 28.29, "a": 3.839}, "minus_measured": {"volume": -3.23, "a": -0.141}, "volume_above_measured_percent": -10.2, "vCPU_hours": 0.0089, "longest_run": "Our DFT code, LDA relaxation (2 atoms, 686 k-points, 4 steps): 3 s on 4 vCPUs (Intel Xeon)"}], "GGAs": [{"method": "AM05", "program": "VASP 6.6.1", "values": {"volume": 31.26, "a": 3.969}, "minus_measured": {"volume": -0.26, "a": -0.011}, "volume_above_measured_percent": -0.8}, {"method": "BLYP", "program": "our DFT code", "values": {"volume": 36.77, "a": 4.189}, "minus_measured": {"volume": 5.25, "a": 0.209}, "volume_above_measured_percent": 16.6, "vCPU_hours": 0.01, "longest_run": "Our DFT code, BLYP relaxation (2 atoms, 128 k-points, 8 steps): 3 s on 4 vCPUs (Intel Xeon)"}, {"method": "PBE", "program": "VASP 6.6.1", "values": {"volume": 33.26, "a": 4.052}, "minus_measured": {"volume": 1.74, "a": 0.072}, "volume_above_measured_percent": 5.5}, {"method": "PBE", "program": "our DFT code", "values": {"volume": 33.28, "a": 4.053}, "minus_measured": {"volume": 1.76, "a": 0.073}, "volume_above_measured_percent": 5.6, "vCPU_hours": 0.0078, "longest_run": "Our DFT code, PBE relaxation (2 atoms, 128 k-points, 5 steps): 2 s on 4 vCPUs (Intel Xeon)"}, {"method": "PBEsol", "program": "our DFT code", "values": {"volume": 29.99, "a": 3.914}, "minus_measured": {"volume": -1.53, "a": -0.066}, "volume_above_measured_percent": -4.9, "vCPU_hours": 0.0078, "longest_run": "Our DFT code, PBEsol relaxation (2 atoms, 128 k-points, 6 steps): 2 s on 4 vCPUs (Intel Xeon)"}, {"method": "PBEsol", "program": "VASP 6.6.1", "values": {"volume": 29.97, "a": 3.914}, "minus_measured": {"volume": -1.55, "a": -0.066}, "volume_above_measured_percent": -4.9}, {"method": "revPBE", "program": "our DFT code", "values": {"volume": 35.97, "a": 4.159}, "minus_measured": {"volume": 4.45, "a": 0.179}, "volume_above_measured_percent": 14.1, "vCPU_hours": 0.0089, "longest_run": "Our DFT code, revPBE relaxation (2 atoms, 128 k-points, 8 steps): 3 s on 4 vCPUs (Intel Xeon)"}, {"method": "RPBE", "program": "our DFT code", "values": {"volume": 37.12, "a": 4.203}, "minus_measured": {"volume": 5.6, "a": 0.223}, "volume_above_measured_percent": 17.8, "vCPU_hours": 0.01, "longest_run": "Our DFT code, RPBE relaxation (2 atoms, 128 k-points, 8 steps): 3 s on 4 vCPUs (Intel Xeon)"}], "GGAs with dispersion forces": [{"method": "BEEF-vdW", "program": "VASP 6.6.1", "values": {"volume": 34.83, "a": 4.114}, "minus_measured": {"volume": 3.31, "a": 0.134}, "volume_above_measured_percent": 10.5}, {"method": "optB86b-vdW", "program": "VASP 6.6.1", "values": {"volume": 31.12, "a": 3.963}, "minus_measured": {"volume": -0.4, "a": -0.017}, "volume_above_measured_percent": -1.3}, {"method": "optB88-vdW", "program": "VASP 6.6.1", "values": {"volume": 31.86, "a": 3.994}, "minus_measured": {"volume": 0.34, "a": 0.014}, "volume_above_measured_percent": 1.1}, {"method": "PBE+D3", "program": "our DFT code", "caution": "Some of these results are doubtful; see the notes after them.", "values": {"volume": 34.1, "a": 4.086}, "minus_measured": {"volume": 2.58, "a": 0.106}, "volume_above_measured_percent": 8.2, "vCPU_hours": 0.01, "longest_run": "Our DFT code, PBE+D3 relaxation (2 atoms, 128 k-points, 13 steps): 3 s on 4 vCPUs (Intel Xeon)", "notes_on_the_results": {"notes": ["D3's coefficients change steeply with this crystal's size, which may have given it a false cell, energy, modulus or magnetic order."]}}, {"method": "rev-vdW-DF2", "program": "VASP 6.6.1", "values": {"volume": 31.39, "a": 3.974}, "minus_measured": {"volume": -0.13, "a": -0.006}, "volume_above_measured_percent": -0.4}, {"method": "rVV10", "program": "VASP 6.6.1", "values": {"volume": 32.04, "a": 4.002}, "minus_measured": {"volume": 0.52, "a": 0.022}, "volume_above_measured_percent": 1.7}, {"method": "vdW-DF-cx", "program": "VASP 6.6.1", "values": {"volume": 30.36, "a": 3.93}, "minus_measured": {"volume": -1.16, "a": -0.05}, "volume_above_measured_percent": -3.7}, {"method": "vdW-DF2", "program": "VASP 6.6.1", "values": {"volume": 35.82, "a": 4.153}, "minus_measured": {"volume": 4.3, "a": 0.173}, "volume_above_measured_percent": 13.6}, {"method": "vdW-DF3-opt2", "program": "VASP 6.6.1", "values": {"volume": 30.98, "a": 3.957}, "minus_measured": {"volume": -0.54, "a": -0.023}, "volume_above_measured_percent": -1.7}], "meta-GGAs": [{"method": "LAK", "program": "VASP 6.6.1", "values": {"volume": 34.18, "a": 4.089}, "minus_measured": {"volume": 2.66, "a": 0.109}, "volume_above_measured_percent": 8.4}, {"method": "MS2", "program": "VASP 6.6.1", "values": {"volume": 31.1, "a": 3.962}, "minus_measured": {"volume": -0.42, "a": -0.018}, "volume_above_measured_percent": -1.4}, {"method": "OFR2", "program": "VASP 6.6.1", "values": {"volume": 30.31, "a": 3.928}, "minus_measured": {"volume": -1.21, "a": -0.052}, "volume_above_measured_percent": -3.8}, {"method": "revTPSS", "program": "VASP 6.6.1", "values": {"volume": 31.05, "a": 3.96}, "minus_measured": {"volume": -0.47, "a": -0.02}, "volume_above_measured_percent": -1.5}, {"method": "r²SCAN", "program": "our DFT code", "values": {"volume": 31.92, "a": 3.997}, "minus_measured": {"volume": 0.4, "a": 0.017}, "volume_above_measured_percent": 1.3, "vCPU_hours": 0.017, "longest_run": "Our DFT code, r²SCAN relaxation (2 atoms, 128 k-points, 4 steps): 5 s on 4 vCPUs (Intel Xeon Platinum 8488C)"}, {"method": "r²SCAN", "program": "VASP 6.6.1", "values": {"volume": 31.89, "a": 3.996}, "minus_measured": {"volume": 0.37, "a": 0.016}, "volume_above_measured_percent": 1.2}, {"method": "r²SCAN", "program": "ABINIT 10.8.3", "values": {"volume": 31.92, "a": 3.997}, "minus_measured": {"volume": 0.4, "a": 0.017}, "volume_above_measured_percent": 1.3}, {"method": "r²SCAN+D3", "program": "our DFT code", "values": {"volume": 31.11, "a": 3.962}, "minus_measured": {"volume": -0.41, "a": -0.018}, "volume_above_measured_percent": -1.3, "vCPU_hours": 0.016, "longest_run": "Our DFT code, r²SCAN+D3 relaxation (2 atoms, 128 k-points, 6 steps): 4 s on 4 vCPUs (Intel Xeon)"}, {"method": "r²SCAN+D4", "program": "our DFT code", "values": {"volume": 31.79, "a": 3.991}, "minus_measured": {"volume": 0.27, "a": 0.011}, "volume_above_measured_percent": 0.9, "vCPU_hours": 0.012, "longest_run": "Our DFT code, r²SCAN+D4 relaxation (2 atoms, 686 k-points, 4 steps): 4 s on 4 vCPUs (Intel Xeon)"}, {"method": "r²SCAN+rVV10", "program": "our DFT code", "values": {"volume": 30.73, "a": 3.946}, "minus_measured": {"volume": -0.79, "a": -0.034}, "volume_above_measured_percent": -2.5, "vCPU_hours": 0.021, "longest_run": "Our DFT code, r²SCAN+rVV10 relaxation (2 atoms, 128 k-points, 5 steps): 6 s on 4 vCPUs (Intel Xeon)"}, {"method": "r²SCAN-L", "program": "VASP 6.6.1", "values": {"volume": 32.16, "a": 4.007}, "minus_measured": {"volume": 0.64, "a": 0.027}, "volume_above_measured_percent": 2.0}, {"method": "SCAN", "program": "VASP 6.6.1", "values": {"volume": 31.43, "a": 3.976}, "minus_measured": {"volume": -0.09, "a": -0.004}, "volume_above_measured_percent": -0.3}], "hybrid functionals": [{"method": "B3LYP", "program": "our DFT code", "values": {"volume": 35.55, "a": 4.143}, "minus_measured": {"volume": 4.03, "a": 0.163}, "volume_above_measured_percent": 12.8, "vCPU_hours": 0.12, "longest_run": "Our DFT code, B3LYP relaxation (2 atoms, 5×5×5 k-mesh, 5 steps): 17 s on 16 vCPUs (Intel Xeon)"}, {"method": "HSE06", "program": "our DFT code", "values": {"volume": 32.8, "a": 4.033}, "minus_measured": {"volume": 1.28, "a": 0.053}, "volume_above_measured_percent": 4.1, "vCPU_hours": 0.11, "longest_run": "Our DFT code, HSE06 relaxation (2 atoms, 5×5×5 k-mesh, 4 steps): 13 s on 16 vCPUs (Intel Xeon)"}, {"method": "HSE06", "program": "VASP 6.6.1", "values": {"volume": 32.82, "a": 4.034}, "minus_measured": {"volume": 1.3, "a": 0.054}, "volume_above_measured_percent": 4.1}, {"method": "HSE06+D3", "program": "our DFT code", "values": {"volume": 30.32, "a": 3.929}, "minus_measured": {"volume": -1.2, "a": -0.051}, "volume_above_measured_percent": -3.8, "vCPU_hours": 0.16, "longest_run": "Our DFT code, HSE06 single point with band energies (2 atoms, 128 k-points, bands at 1 k-point): 17 s on 16 vCPUs (Intel Xeon)"}, {"method": "HSEsol", "program": "our DFT code", "values": {"volume": 30.39, "a": 3.932}, "minus_measured": {"volume": -1.13, "a": -0.048}, "volume_above_measured_percent": -3.6, "vCPU_hours": 0.11, "longest_run": "Our DFT code, HSEsol relaxation (2 atoms, 5×5×5 k-mesh, 5 steps): 16 s on 16 vCPUs (Intel Xeon)"}, {"method": "PBE0", "program": "our DFT code", "values": {"volume": 32.66, "a": 4.027}, "minus_measured": {"volume": 1.14, "a": 0.047}, "volume_above_measured_percent": 3.6, "vCPU_hours": 0.31, "longest_run": "Our DFT code, PBE0 relaxation (2 atoms, 5×5×5 k-mesh, 4 steps): 58 s on 16 vCPUs (Intel Xeon)"}, {"method": "r²SCAN0", "program": "our DFT code", "values": {"volume": 31.96, "a": 3.998}, "minus_measured": {"volume": 0.44, "a": 0.018}, "volume_above_measured_percent": 1.4, "vCPU_hours": 0.093, "longest_run": "Our DFT code, r²SCAN0 relaxation (2 atoms, 5×5×5 k-mesh, 3 steps): 11 s on 16 vCPUs (Intel Xeon)"}, {"method": "r²SCANh", "program": "our DFT code", "values": {"volume": 31.92, "a": 3.997}, "minus_measured": {"volume": 0.4, "a": 0.017}, "volume_above_measured_percent": 1.3, "vCPU_hours": 0.071, "longest_run": "Our DFT code, r²SCANh relaxation (2 atoms, 5×5×5 k-mesh, 2 steps): 7 s on 16 vCPUs (Intel Xeon)"}]}}